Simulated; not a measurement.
{"formula": "BP", "space_group": "F-43m", "property": "thermal conductivity of the lattice", "units": {"thermal conductivity of the lattice": "W/(m K)"}, "notes": ["Defects scatter too, so a real sample's value tends to lie below a perfect crystal's.", "The starting structure is a measured one from the Crystallography Open Database, with 2 atoms in the primitive cell.", "A method without structure_from relaxed the crystal itself. Its time sums all of its runs on this crystal, with any search of magnetic orders. A method with structure_from starts from that ground state, whose runs its time leaves out, and so does one with relaxed_again_from, which then relaxes the crystal by its own method. Runs on elements and free atoms, which many crystals share, are mostly left out too. Machines differ, so like runs' times can differ severalfold. K-points are counted before symmetry."], "measured": [{"quantity": "thermal conductivity of the lattice", "value": 490, "conditions": "at room temperature, by time-domain thermoreflectance, on a single crystal", "source": "Zheng et al., Advanced Functional Materials, 2018"}], "calculated": {"other methods": [{"method": "Slack's formula on r²SCAN's elastic constants, at 300 K", "program": "dft", "structure_from": "r²SCAN", "calculation": "Christoffel's equation for sound", "notes": ["This is Slack's formula, with a Grüneisen parameter that is only guessed from Poisson's ratio. No scattering of phonons was calculated, and it is often over twofold off."], "values": {"thermal conductivity of the lattice": 430}, "minus_measured": {"thermal conductivity of the lattice": -60}, "vCPU_hours": 0.011, "longest_run": "r²SCAN relaxation in a fixed cell for the elastic constants (2 atoms, 9×9×9 k-mesh, 3 steps): 5 s on 4 vCPUs (Intel Xeon)"}]}}